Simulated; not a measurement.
{"formula": "ScAl3", "space_group": "Pm-3m", "property": "thermal expansion", "units": {"mean linear thermal expansion": "10⁻⁶/K"}, "notes": ["The starting structure is a calculated one from the Materials Project, with 4 atoms in the primitive cell.", "A method without structure_from relaxed the crystal itself. Its time sums all of its runs on this crystal, with any search of magnetic orders. A method with structure_from starts from that ground state, whose runs its time leaves out, and so does one with relaxed_again_from, which then relaxes the crystal by its own method. Runs on elements and free atoms, which many crystals share, are mostly left out too. Machines differ, so like runs' times can differ severalfold. K-points are counted before symmetry."], "notes_on_several_methods": [{"methods": "all", "note": "This first-order formula was chosen here over the full quasi-harmonic one because it matched measured expansions better, and this crystal may have been among those compared."}], "measured": [{"quantity": "mean linear thermal expansion", "value": 16, "conditions": "from 298 to 1,173 K, by dilatometry, on a polycrystal", "source": "Harada and Dunand, Scripta Materialia, 2003"}], "calculated": {"learned potentials": [{"method": "PET-MAD, quasi-harmonic to first order, on a structure that the potential relaxed and DFT didn't", "program": "the learned potential PET-MAD", "relaxed_again_from": "r²SCAN", "calculation": "quasi-harmonic phonons in a learned potential", "values": {"mean linear thermal expansion": 18.9}, "minus_measured": {"mean linear thermal expansion": 2.9}, "vCPU_hours": 0.099, "longest_run": "The learned potential PET-MAD, relaxation, and quasi-harmonic phonons in supercells (4-atom unit cell): 72 s on 4 vCPUs (AMD EPYC)"}, {"method": "PET-OMAD, quasi-harmonic to first order, on a structure that the potential relaxed and DFT didn't", "program": "the learned potential PET-OMAD", "relaxed_again_from": "r²SCAN", "calculation": "quasi-harmonic phonons in a learned potential", "values": {"mean linear thermal expansion": 16.7}, "minus_measured": {"mean linear thermal expansion": 0.7}, "vCPU_hours": 0.078, "longest_run": "The learned potential PET-OMAD, relaxation, and quasi-harmonic phonons in supercells (4-atom unit cell): 58 s on 4 vCPUs (AMD EPYC)"}, {"method": "PET-OMat, quasi-harmonic to first order, on a structure that the potential relaxed and DFT didn't", "program": "the learned potential PET-OMat", "relaxed_again_from": "r²SCAN", "calculation": "quasi-harmonic phonons in a learned potential", "values": {"mean linear thermal expansion": 13.5}, "minus_measured": {"mean linear thermal expansion": -2.5}, "vCPU_hours": 0.076, "longest_run": "The learned potential PET-OMat, relaxation, and quasi-harmonic phonons in supercells (4-atom unit cell): 56 s on 4 vCPUs (AMD EPYC)"}], "GGAs": [{"method": "PBEsol, quasi-harmonic to first order, on the crystal relaxed again in that", "program": "The DFT code; the learned potential PET-OMAD; the learned potential PET-MAD; the learned potential PET-OMat", "relaxed_again_from": "r²SCAN", "calculation": "quasi-harmonic phonons", "notes": ["Learned potentials only chose its wavevectors and screened its stability."], "values": {"mean linear thermal expansion": 14.2}, "minus_measured": {"mean linear thermal expansion": -1.8}, "vCPU_hours": 0.42, "longest_run": "PBEsol single point (16 atoms, 96 k-points): 20 s on 4 vCPUs (Intel Xeon)"}], "meta-GGAs": [{"method": "r²SCAN, quasi-harmonic to first order", "program": "The DFT code; the learned potential PET-OMAD; the learned potential PET-MAD; the learned potential PET-OMat", "structure_from": "r²SCAN", "calculation": "quasi-harmonic phonons", "notes": ["Learned potentials only chose its wavevectors and screened its stability.", "In our test the first-order coefficient in plain r²SCAN was 14 to 32% too low for Li, Na, K, Mg and Al."], "values": {"mean linear thermal expansion": 13.5}, "minus_measured": {"mean linear thermal expansion": -2.5}, "vCPU_hours": 1.3, "longest_run": "r²SCAN single point (16 atoms, 96 k-points): 19 s on 16 vCPUs (Intel Xeon)"}]}}